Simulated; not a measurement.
{"formula": "BiMnO3", "space_group": "C2/c", "property": "magnetic order and moments", "units": {"net spin moment": "μB per formula unit"}, "notes": ["A real order can be non-collinear, or repeat over a longer distance than any of the few arrangements that are calculated.", "A measured moment includes the orbital part, which a calculation without spin–orbit coupling leaves out.", "A ground state's magnetic order is among collinear orders.", "A ground state's net spin moment is of the spins alone.", "A hybrid's magnetic order is among a few collinear orders from r²SCAN's search.", "The starting structure is a calculated one from the Materials Project, with 20 atoms in the primitive cell.", "The ground states with a U are in r²SCAN+U (U = 1.7 eV on Mn) and PBE+U (U = 3.9 eV on Mn).", "Each ground state has the lowest of a few collinear magnetic orders, which needn't be the real crystal's.", "A method without structure_from relaxed the crystal itself. Its time sums all of its runs on this crystal, with any search of magnetic orders. A method with structure_from starts from that ground state, whose runs its time leaves out, and so does one with relaxed_again_from, which then relaxes the crystal by its own method. Runs on elements and free atoms, which many crystals share, are mostly left out too. Machines differ, so like runs' times can differ severalfold. K-points are counted before symmetry."], "notes_on_several_methods": [{"methods": ["AM05", "PBE", "PBEsol", "revPBE", "RPBE", "BEEF-vdW", "optB86b-vdW", "optB88-vdW", "PBE+D3", "rev-vdW-DF2", "revPBE+D3", "rVV10", "vdW-DF-cx", "vdW-DF2", "vdW-DF3-opt2", "r²SCAN", "r²SCAN+D3", "r²SCAN+D4", "r²SCAN+rVV10"], "note": "The ground state's runs didn't search the filling of the open d or f shell, so a state of lower energy, perhaps with a gap, may have been missed."}], "measured": [{"quantity": "magnetic order", "value": "ferromagnetic", "conditions": "by magnetometry, on a single crystal, at low temperature", "source": "Mohamed et al., arXiv:1602.03656, 2016"}, {"quantity": "net moment", "value": 3.9, "conditions": "at 5 K", "source": "quoted by Goian et al., arXiv:1209.2321, 2012"}], "calculated": {"the local density approximation": [{"method": "LDA", "program": "our DFT code", "qualified_as": {"net spin moment": "in its own antiferromagnetic order"}, "values": {"magnetic order": "antiferromagnetic", "net spin moment": 0.0}, "minus_measured": {"net spin moment": -3.9}, "vCPU_hours": 6.1, "longest_run": "Our DFT code, LDA relaxation (40 atoms, 100 k-points, spin-polarised, 9 steps): 3.1 min on 16 vCPUs (Intel Xeon)"}], "GGAs": [{"method": "AM05", "program": "VASP 6.6.1", "values": {"magnetic order": "ferromagnetic", "net spin moment": 4.0}, "minus_measured": {"net spin moment": 0.1}}, {"method": "BLYP", "program": "our DFT code", "qualified_as": {"net spin moment": "in its own antiferromagnetic order"}, "values": {"magnetic order": "antiferromagnetic", "net spin moment": 0.0}, "minus_measured": {"net spin moment": -3.9}, "vCPU_hours": 3.7, "longest_run": "Our DFT code, BLYP single point with band energies (40 atoms, 96 k-points, bands at 170 k-points, spin-polarised): 1.8 min on 16 vCPUs (AMD EPYC)"}, {"method": "PBE", "program": "our DFT code", "values": {"magnetic order": "ferromagnetic", "net spin moment": 4.0}, "minus_measured": {"net spin moment": 0.1}, "vCPU_hours": 5.4, "longest_run": "Our DFT code, PBE single point (80 atoms, 120 k-points, spin-polarised): 4.7 min on 16 vCPUs (Intel Xeon)"}, {"method": "PBEsol", "program": "our DFT code", "values": {"magnetic order": "ferromagnetic", "net spin moment": 4.0}, "minus_measured": {"net spin moment": 0.1}, "vCPU_hours": 4.8, "longest_run": "Our DFT code, PBEsol relaxation (80 atoms, 48 k-points, spin-polarised, 9 steps): 4.2 min on 16 vCPUs (AMD EPYC)"}, {"method": "revPBE", "program": "our DFT code", "values": {"magnetic order": "ferromagnetic", "net spin moment": 4.0}, "minus_measured": {"net spin moment": 0.1}, "vCPU_hours": 4.1, "longest_run": "Our DFT code, revPBE relaxation (80 atoms, 40 k-points, spin-polarised, 9 steps): 2.3 min on 16 vCPUs (Intel Xeon)"}, {"method": "RPBE", "program": "our DFT code", "values": {"magnetic order": "ferromagnetic", "net spin moment": 4.0}, "minus_measured": {"net spin moment": 0.1}, "vCPU_hours": 4.7, "longest_run": "Our DFT code, RPBE relaxation (80 atoms, 40 k-points, spin-polarised, 9 steps): 2.4 min on 16 vCPUs (Intel Xeon)"}], "GGAs with dispersion forces": [{"method": "BEEF-vdW", "program": "VASP 6.6.1", "values": {"magnetic order": "ferromagnetic", "net spin moment": 4.0}, "minus_measured": {"net spin moment": 0.1}}, {"method": "optB86b-vdW", "program": "VASP 6.6.1", "values": {"magnetic order": "ferromagnetic", "net spin moment": 4.0}, "minus_measured": {"net spin moment": 0.1}}, {"method": "optB88-vdW", "program": "VASP 6.6.1", "values": {"magnetic order": "ferromagnetic", "net spin moment": 4.0}, "minus_measured": {"net spin moment": 0.1}}, {"method": "PBE+D3", "program": "our DFT code", "values": {"magnetic order": "ferromagnetic", "net spin moment": 4.0}, "minus_measured": {"net spin moment": 0.1}, "vCPU_hours": 4.7, "longest_run": "Our DFT code, PBE+D3 single point (80 atoms, 120 k-points, spin-polarised): 3.1 min on 16 vCPUs (Intel Xeon)"}, {"method": "rev-vdW-DF2", "program": "VASP 6.6.1", "values": {"magnetic order": "ferromagnetic", "net spin moment": 4.0}, "minus_measured": {"net spin moment": 0.1}}, {"method": "revPBE+D3", "program": "our DFT code", "values": {"magnetic order": "ferromagnetic", "net spin moment": 4.0}, "minus_measured": {"net spin moment": 0.1}, "vCPU_hours": 4.7, "longest_run": "Our DFT code, revPBE+D3 single point (80 atoms, 120 k-points, spin-polarised): 2.3 min on 16 vCPUs (AMD EPYC)"}, {"method": "rVV10", "program": "VASP 6.6.1", "values": {"magnetic order": "ferromagnetic", "net spin moment": 4.0}, "minus_measured": {"net spin moment": 0.1}}, {"method": "vdW-DF-cx", "program": "VASP 6.6.1", "values": {"magnetic order": "ferromagnetic", "net spin moment": 4.0}, "minus_measured": {"net spin moment": 0.1}}, {"method": "vdW-DF2", "program": "VASP 6.6.1", "qualified_as": {"magnetic order": "undecided"}, "values": {"magnetic order": "ferromagnetic", "net spin moment": 4.0}, "minus_measured": {"net spin moment": 0.1}}, {"method": "vdW-DF3-opt2", "program": "VASP 6.6.1", "values": {"magnetic order": "ferromagnetic", "net spin moment": 4.0}, "minus_measured": {"net spin moment": 0.1}}], "meta-GGAs": [{"method": "LAK", "program": "VASP 6.6.1", "values": {"magnetic order": "ferromagnetic", "net spin moment": 4.0}, "minus_measured": {"net spin moment": 0.1}}, {"method": "MS2", "program": "VASP 6.6.1", "qualified_as": {"magnetic order": "undecided"}, "values": {"magnetic order": "ferromagnetic", "net spin moment": 4.0}, "minus_measured": {"net spin moment": 0.1}}, {"method": "r²SCAN", "program": "our DFT code", "values": {"magnetic order": "ferromagnetic", "net spin moment": 4.0}, "minus_measured": {"net spin moment": 0.1}, "vCPU_hours": 4.1, "longest_run": "Our DFT code, r²SCAN single point with band energies (20 atoms, 405 k-points, bands at 242 k-points, spin-polarised): 1.9 min on 16 vCPUs (Intel Xeon)"}, {"method": "r²SCAN+D3", "program": "our DFT code", "values": {"magnetic order": "ferromagnetic", "net spin moment": 4.0}, "minus_measured": {"net spin moment": 0.1}, "vCPU_hours": 3.7, "longest_run": "Our DFT code, r²SCAN+D3 relaxation (40 atoms, 48 k-points, spin-polarised, 7 steps): 77 s on 16 vCPUs (AMD EPYC)"}, {"method": "r²SCAN+D4", "program": "our DFT code", "values": {"magnetic order": "ferromagnetic", "net spin moment": 4.0}, "minus_measured": {"net spin moment": 0.1}, "vCPU_hours": 3.8, "longest_run": "Our DFT code, r²SCAN+D4 relaxation (40 atoms, 48 k-points, spin-polarised, 8 steps): 74 s on 16 vCPUs (AMD EPYC)"}, {"method": "r²SCAN+rVV10", "program": "our DFT code", "values": {"magnetic order": "ferromagnetic", "net spin moment": 4.0}, "minus_measured": {"net spin moment": 0.1}, "vCPU_hours": 3.8, "longest_run": "Our DFT code, r²SCAN+rVV10 single point with density of states (20 atoms, 81 k-points, 648-point k-mesh for the density of states, spin-polarised): 64 s on 16 vCPUs (Intel Xeon)"}, {"method": "SCAN", "program": "VASP 6.6.1", "values": {"magnetic order": "ferromagnetic", "net spin moment": 4.0}, "minus_measured": {"net spin moment": 0.1}}], "functionals with a Hubbard U": [{"method": "PBE+U", "program": "our DFT code", "values": {"magnetic order": "ferromagnetic", "net spin moment": 4.0}, "minus_measured": {"net spin moment": 0.1}, "vCPU_hours": 3.0, "longest_run": "Our DFT code, PBE+U relaxation (80 atoms, 20 k-points, spin-polarised, 6 steps): 2.3 min on 16 vCPUs (Intel Xeon)"}, {"method": "r²SCAN+U", "program": "our DFT code", "values": {"magnetic order": "ferromagnetic", "net spin moment": 4.0}, "minus_measured": {"net spin moment": 0.1}, "vCPU_hours": 2.6, "H100_GPU_hours": 0.0022, "longest_run": "Our DFT code, r²SCAN+U single point (80 atoms, 48 k-points, spin-polarised): 2.3 min on 16 vCPUs (Intel Xeon)"}], "hybrid functionals": [{"method": "B3LYP", "program": "our DFT code", "values": {"magnetic order": "ferromagnetic", "net spin moment": 4.0}, "minus_measured": {"net spin moment": 0.1}, "vCPU_hours": 35, "longest_run": "Our DFT code, B3LYP single point (20 atoms, 24 k-points, spin-polarised): 35 min on 16 vCPUs (Intel Xeon)"}, {"method": "HSE06", "program": "our DFT code", "values": {"magnetic order": "ferromagnetic", "net spin moment": 4.0}, "minus_measured": {"net spin moment": 0.1}, "vCPU_hours": 37, "longest_run": "Our DFT code, HSE06 single point (20 atoms, 24 k-points, spin-polarised): 43 min on 16 vCPUs (Intel Xeon)"}, {"method": "HSE06+D3", "program": "our DFT code", "values": {"magnetic order": "ferromagnetic", "net spin moment": 4.0}, "minus_measured": {"net spin moment": 0.1}, "vCPU_hours": 31, "longest_run": "Our DFT code, HSE06+D3 single point (20 atoms, 24 k-points, spin-polarised): 26 min on 16 vCPUs (AMD EPYC)"}, {"method": "HSEsol", "program": "our DFT code", "values": {"magnetic order": "ferromagnetic", "net spin moment": 4.0}, "minus_measured": {"net spin moment": 0.1}, "vCPU_hours": 116, "longest_run": "Our DFT code, HSEsol relaxation (20 atoms, 24 k-points, spin-polarised, 9 steps): 2.1 h on 16 vCPUs (AMD EPYC)"}, {"method": "PBE0", "program": "our DFT code", "values": {"magnetic order": "ferromagnetic", "net spin moment": 4.0}, "minus_measured": {"net spin moment": 0.1}, "vCPU_hours": 36, "longest_run": "Our DFT code, PBE0 single point (20 atoms, 24 k-points, spin-polarised): 38 min on 16 vCPUs (Intel Xeon)"}, {"method": "r²SCAN0", "program": "our DFT code", "values": {"magnetic order": "ferromagnetic", "net spin moment": 4.0}, "minus_measured": {"net spin moment": 0.1}, "vCPU_hours": 44, "longest_run": "Our DFT code, r²SCAN0 single point (20 atoms, 24 k-points, spin-polarised): 42 min on 16 vCPUs (Intel Xeon)"}, {"method": "r²SCANh", "program": "our DFT code", "values": {"magnetic order": "ferromagnetic", "net spin moment": 4.0}, "minus_measured": {"net spin moment": 0.1}, "vCPU_hours": 33, "longest_run": "Our DFT code, r²SCANh single point (20 atoms, 24 k-points, spin-polarised): 32 min on 16 vCPUs (Intel Xeon)"}]}, "without_a_value": [{"methods": ["revTPSS in VASP"], "why": "It gave no result. It was stopped before it finished."}, {"methods": ["r²SCAN-L in VASP"], "why": "Our set-up doesn't run it."}, {"methods": ["OFR2 in VASP"], "why": "Our set-up doesn't run it."}]}